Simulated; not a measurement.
{"formula": "FeAl2O4", "space_group": "Fd-3m", "property": "formation and cohesive energy", "units": {"formation energy": "eV per atom", "cohesive energy": "eV per atom"}, "notes": ["A measured enthalpy of formation is usually for about 298 K, and from the elements in their standard states. It includes zero-point motion and the heat that the compound and its elements take up from 0 K, which a calculated formation energy leaves out.", "The starting structure is a calculated one from the Materials Project, with 14 atoms in the primitive cell.", "The ground states with a U are in r²SCAN+U (U = 2.5 eV on Fe) and PBE+U (U = 3.5 eV on Fe).", "Each ground state has the lowest of a few collinear magnetic orders, which needn't be the real crystal's.", "A method without structure_from relaxed the crystal itself. Its time sums all of its runs on this crystal, with any search of magnetic orders. A method with structure_from starts from that ground state, whose runs its time leaves out, and so does one with relaxed_again_from, which then relaxes the crystal by its own method. Runs on elements and free atoms, which many crystals share, are mostly left out too. Machines differ, so like runs' times can differ severalfold. K-points are counted before symmetry."], "notes_on_several_methods": [{"methods": ["LDA", "BLYP", "PBE", "PBEsol", "revPBE", "RPBE", "optB88-vdW", "PBE+D3", "rev-vdW-DF2", "revPBE+D3", "rVV10", "vdW-DF-cx", "vdW-DF2", "vdW-DF3-opt2"], "note": "The ground state's runs didn't search the filling of the open d or f shell, so a state of lower energy, perhaps with a gap, may have been missed."}], "caution": "Some of these results are doubtful; see the notes after them.", "measured": [{"quantity": "enthalpy of formation", "value": -2.888, "conditions": "at 298 K, taken here to be of the form with space group Fd-3m", "source": "assessed by Robie and Hemingway, U.S. Geological Survey Bulletin 2131, 1995"}, {"quantity": "cohesive energy", "value": 5.96, "conditions": "as an enthalpy, which we made from the first enthalpy of formation above and the elements' measured enthalpies of atomisation at 298 K", "source": "for the elements, McBride et al., NASA Glenn Coefficients for Calculating Thermodynamic Properties of Individual Species, 2002; Cox et al., CODATA Key Values for Thermodynamics, 1989", "remark": "Vibrations, and the free atoms' spin–orbit coupling, usually put such a value below the cohesive energy that is calculated without them, most of all with light or with heavy elements."}], "calculated": {"learned potentials": [{"method": "PET-OMATPES (a learned potential that was trained on r²SCAN), at its own relaxed structure and not DFT's", "program": "UPET 0.3.1; MACE 0.3.16; ASE 3.30", "values": {"formation energy": -2.732}, "minus_measured": {"formation energy": 0.156}, "vCPU_hours": 0.71, "longest_run": "The learned potentials MACE-MPA-0, PET-MAD, PET-OMat and PET-OMATPES, relaxation in each (56 atoms): 96 s on 4 vCPUs (Intel Xeon)"}], "the local density approximation": [{"method": "LDA", "program": "our DFT code", "notes": ["Its PAW files were made for PBE, and in tests two programs' LDA formation energies typically differed by 0.01 eV per atom, and by 0.02 in oxides."], "values": {"formation energy": -2.67}, "minus_measured": {"formation energy": 0.218}, "magnetic_order": "antiferromagnetic", "vCPU_hours": 0.49, "longest_run": "Our DFT code, LDA single point (14 atoms, 9×9×9 k-mesh, spin-polarised): 2.3 min on 4 vCPUs (AMD EPYC)"}], "GGAs": [{"method": "BLYP", "program": "our DFT code", "values": {"formation energy": -2.567}, "minus_measured": {"formation energy": 0.321}, "magnetic_order": "antiferromagnetic", "vCPU_hours": 0.45, "longest_run": "Our DFT code, BLYP single point (14 atoms, 9×9×9 k-mesh, spin-polarised): 30 s on 4 vCPUs (AMD EPYC)"}, {"method": "PBE", "program": "VASP 6.6.1", "values": {"formation energy": -2.373}, "minus_measured": {"formation energy": 0.515}, "magnetic_order": "antiferromagnetic"}, {"method": "PBE", "program": "our DFT code", "values": {"formation energy": -2.37}, "minus_measured": {"formation energy": 0.518}, "magnetic_order": "antiferromagnetic", "vCPU_hours": 0.39, "longest_run": "Our DFT code, PBE single point (14 atoms, 9×9×9 k-mesh, spin-polarised): 33 s on 4 vCPUs (AMD EPYC)"}, {"method": "PBEsol", "program": "our DFT code", "values": {"formation energy": -2.432}, "minus_measured": {"formation energy": 0.456}, "magnetic_order": "antiferromagnetic", "vCPU_hours": 0.39, "longest_run": "Our DFT code, PBEsol single point (14 atoms, 9×9×9 k-mesh, spin-polarised): 29 s on 4 vCPUs (AMD EPYC)", "notes_on_the_results": {"notes": ["Its formation energy is from hcp Fe (space group P6_3/mmc, antiferromagnetic in PBEsol, unlike the real metal; PBEsol puts this form 37 meV per atom lower than bcc Fe), fcc Al (space group Fm-3m) and O₂ molecules."]}}, {"method": "PBEsol", "program": "VASP 6.6.1", "values": {"formation energy": -2.442}, "minus_measured": {"formation energy": 0.446}, "magnetic_order": "antiferromagnetic", "notes_on_the_results": {"notes": ["Its formation energy is from hcp Fe (space group P6_3/mmc, antiferromagnetic in PBEsol, unlike the real metal; PBEsol puts this form 36 meV per atom lower than bcc Fe), fcc Al (space group Fm-3m) and O₂ molecules."]}}, {"method": "revPBE", "program": "our DFT code", "values": {"formation energy": -2.231}, "minus_measured": {"formation energy": 0.657}, "magnetic_order": "antiferromagnetic, undecided", "vCPU_hours": 1.1, "longest_run": "Our DFT code, revPBE single point (14 atoms, 9×9×9 k-mesh, spin-polarised): 43 s on 4 vCPUs (Intel Xeon)"}, {"method": "RPBE", "program": "our DFT code", "values": {"formation energy": -2.22}, "minus_measured": {"formation energy": 0.668}, "magnetic_order": "antiferromagnetic, undecided", "vCPU_hours": 1.9, "longest_run": "Our DFT code, RPBE single point with band energies (14 atoms, 600 k-points, bands at 17 k-points, spin-polarised): 2.2 min on 4 vCPUs (Intel Xeon)"}], "GGAs with dispersion forces": [{"method": "BEEF-vdW", "program": "VASP 6.6.1", "values": {"formation energy": -2.436}, "minus_measured": {"formation energy": 0.452}, "magnetic_order": "antiferromagnetic"}, {"method": "optB88-vdW", "program": "VASP 6.6.1", "values": {"formation energy": -2.685}, "minus_measured": {"formation energy": 0.203}, "magnetic_order": "antiferromagnetic"}, {"method": "PBE+D3", "program": "our DFT code", "caution": "Some of these results are doubtful; see the notes after them.", "values": {"formation energy": -2.454}, "minus_measured": {"formation energy": 0.434}, "magnetic_order": "antiferromagnetic", "vCPU_hours": 0.4, "longest_run": "Our DFT code, PBE+D3 single point (14 atoms, 9×9×9 k-mesh, spin-polarised): 30 s on 4 vCPUs (AMD EPYC)"}, {"method": "rev-vdW-DF2", "program": "VASP 6.6.1", "values": {"formation energy": -2.567}, "minus_measured": {"formation energy": 0.321}, "magnetic_order": "antiferromagnetic"}, {"method": "revPBE+D3", "program": "our DFT code", "caution": "Some of these results are doubtful; see the notes after them.", "values": {"formation energy": -2.397}, "minus_measured": {"formation energy": 0.491}, "magnetic_order": "antiferromagnetic, undecided", "vCPU_hours": 1.5, "longest_run": "Our DFT code, revPBE+D3 relaxation (14 atoms, 7×7×7 k-mesh, spin-polarised, 9 steps): 59 s on 16 vCPUs (AMD EPYC)"}, {"method": "rVV10", "program": "VASP 6.6.1", "values": {"formation energy": -2.571}, "minus_measured": {"formation energy": 0.317}, "magnetic_order": "antiferromagnetic, undecided"}, {"method": "vdW-DF-cx", "program": "VASP 6.6.1", "values": {"formation energy": -2.516}, "minus_measured": {"formation energy": 0.372}, "magnetic_order": "antiferromagnetic"}, {"method": "vdW-DF2", "program": "VASP 6.6.1", "values": {"formation energy": -2.748}, "minus_measured": {"formation energy": 0.14}, "magnetic_order": "antiferromagnetic, undecided"}, {"method": "vdW-DF3-opt2", "program": "VASP 6.6.1", "values": {"formation energy": -2.598}, "minus_measured": {"formation energy": 0.29}, "magnetic_order": "antiferromagnetic"}, {"method": "BEEF-vdW, with its ensemble's spread", "program": "VASP 6.6.1", "relaxed_again_from": "r²SCAN+U", "magnetic_order_of_its_ground_state": "antiferromagnetic", "uncertainty_of_the_calculation": {"formation energy": 0.35}, "values": {"formation energy": -2.436}, "minus_measured": {"formation energy": 0.452}, "notes_on_the_results": {"notes": ["Its relaxed structure has space group I4_1/amd."]}}], "meta-GGAs": [{"method": "LAK", "program": "VASP 6.6.1", "values": {"formation energy": -2.733}, "minus_measured": {"formation energy": 0.155}, "magnetic_order": "antiferromagnetic"}, {"method": "MS2", "program": "VASP 6.6.1", "values": {"formation energy": -2.562}, "minus_measured": {"formation energy": 0.326}, "magnetic_order": "antiferromagnetic, undecided"}, {"method": "revTPSS", "program": "VASP 6.6.1", "notes": ["In our tests this functional took one or more elements, which it isn't run on, to energies that seem too low by over 0.1 eV per atom. A compound could do the same."], "values": {"formation energy": -2.446}, "minus_measured": {"formation energy": 0.442}, "magnetic_order": "antiferromagnetic, undecided"}, {"method": "r²SCAN", "program": "our DFT code", "values": {"formation energy": -2.724, "cohesive energy": 6.04}, "minus_measured": {"formation energy": 0.164, "cohesive energy": 0.08}, "magnetic_order": "antiferromagnetic", "vCPU_hours": 2.5, "longest_run": "Our DFT code, r²SCAN single point (28 atoms, 350 k-points, spin-polarised): 1.7 min on 16 vCPUs (Intel Xeon)"}, {"method": "r²SCAN", "program": "VASP 6.6.1", "values": {"formation energy": -2.741, "cohesive energy": 6.04}, "minus_measured": {"formation energy": 0.147, "cohesive energy": 0.08}, "magnetic_order": "antiferromagnetic"}, {"method": "r²SCAN+D3", "program": "our DFT code", "caution": "Some of these results are doubtful; see the notes after them.", "values": {"formation energy": -2.767}, "minus_measured": {"formation energy": 0.121}, "magnetic_order": "antiferromagnetic", "vCPU_hours": 2.1, "longest_run": "Our DFT code, r²SCAN+D3 single point (28 atoms, 350 k-points, spin-polarised): 90 s on 16 vCPUs (Intel Xeon)"}, {"method": "r²SCAN+D4", "program": "our DFT code", "values": {"formation energy": -2.776}, "minus_measured": {"formation energy": 0.112}, "magnetic_order": "antiferromagnetic", "vCPU_hours": 2.1, "longest_run": "Our DFT code, r²SCAN+D4 relaxation (28 atoms, 64 k-points, spin-polarised, 5 steps): 82 s on 16 vCPUs (Intel Xeon)"}, {"method": "r²SCAN+rVV10", "program": "our DFT code", "values": {"formation energy": -2.771, "cohesive energy": 6.17}, "minus_measured": {"formation energy": 0.117, "cohesive energy": 0.21}, "magnetic_order": "antiferromagnetic", "vCPU_hours": 3.0, "longest_run": "Our DFT code, r²SCAN+rVV10 relaxation (28 atoms, 150 k-points, spin-polarised, 10 steps): 93 s on 16 vCPUs (AMD EPYC)"}], "functionals with a Hubbard U": [{"method": "PBE+U", "program": "our DFT code", "is_fitted_to_such_measurements": true, "notes": ["The reference energies of O₂, F₂, Cl₂ and each metal with a U, and most values of U, were fitted to measured formation enthalpies, which may have included this crystal's."], "values": {"formation energy": -2.819}, "minus_measured": {"formation energy": 0.069}, "magnetic_order": "antiferromagnetic", "vCPU_hours": 0.8, "longest_run": "Our DFT code, PBE+U relaxation (14 atoms, 75 k-points, spin-polarised, 10 steps): 90 s on 4 vCPUs (Intel Xeon)", "notes_on_the_results": {"notes": ["Its relaxed structure has space group I4_1/amd."]}}, {"method": "r²SCAN+U", "program": "our DFT code", "is_fitted_to_such_measurements": true, "notes": ["The reference energies of O₂, F₂, Cl₂ and each metal with a U, and most values of U, were fitted to measured formation enthalpies, which may have included this crystal's."], "values": {"formation energy": -2.86}, "minus_measured": {"formation energy": 0.028}, "magnetic_order": "antiferromagnetic", "vCPU_hours": 1.0, "longest_run": "Our DFT code, r²SCAN+U relaxation (14 atoms, 75 k-points, spin-polarised, 6 steps): 86 s on 4 vCPUs (Intel Xeon)", "notes_on_the_results": {"notes": ["Its relaxed structure has space group I4_1/amd."]}}], "hybrid functionals": [{"method": "B3LYP", "program": "our DFT code", "values": {"formation energy": -2.898}, "minus_measured": {"formation energy": -0.01}, "magnetic_order": "antiferromagnetic", "vCPU_hours": 6.4, "longest_run": "Our DFT code, B3LYP relaxation (14 atoms, 4×4×4 k-mesh, spin-polarised, 4 steps): 5.9 min on 16 vCPUs (AMD EPYC)"}, {"method": "HSE06", "program": "our DFT code", "values": {"formation energy": -2.726}, "minus_measured": {"formation energy": 0.162}, "magnetic_order": "antiferromagnetic", "vCPU_hours": 5.7, "longest_run": "Our DFT code, HSE06 relaxation (14 atoms, 4×4×4 k-mesh, spin-polarised, 3 steps): 2.3 min on 16 vCPUs (Intel Xeon)"}, {"method": "HSE06+D3", "program": "our DFT code", "caution": "Some of these results are doubtful; see the notes after them.", "values": {"formation energy": -2.806}, "minus_measured": {"formation energy": 0.082}, "magnetic_order": "antiferromagnetic", "vCPU_hours": 7.1, "longest_run": "Our DFT code, HSE06 single point with band energies (14 atoms, 5×5×5 k-mesh, bands at 7 k-points, spin-polarised): 3.6 min on 16 vCPUs (Intel Xeon)"}, {"method": "HSEsol", "program": "our DFT code", "values": {"formation energy": -2.797}, "minus_measured": {"formation energy": 0.091}, "magnetic_order": "antiferromagnetic", "vCPU_hours": 6.2, "longest_run": "Our DFT code, HSEsol relaxation (14 atoms, 4×4×4 k-mesh, spin-polarised, 4 steps): 5.0 min on 16 vCPUs (Intel Xeon)"}, {"method": "PBE0", "program": "our DFT code", "values": {"formation energy": -2.731}, "minus_measured": {"formation energy": 0.157}, "magnetic_order": "antiferromagnetic, undecided", "vCPU_hours": 5.8, "longest_run": "Our DFT code, PBE0 single point (14 atoms, 4×4×4 k-mesh, spin-polarised): 2.1 min on 16 vCPUs (AMD EPYC)"}, {"method": "r²SCAN0", "program": "our DFT code", "values": {"formation energy": -2.964}, "minus_measured": {"formation energy": -0.076}, "magnetic_order": "antiferromagnetic", "vCPU_hours": 7.3, "longest_run": "Our DFT code, r²SCAN0 relaxation (14 atoms, 4×4×4 k-mesh, spin-polarised, 4 steps): 6.7 min on 16 vCPUs (AMD EPYC)"}, {"method": "r²SCANh", "program": "our DFT code", "values": {"formation energy": -2.825}, "minus_measured": {"formation energy": 0.063}, "magnetic_order": "antiferromagnetic", "vCPU_hours": 6.4, "longest_run": "Our DFT code, r²SCANh relaxation (14 atoms, 4×4×4 k-mesh, spin-polarised, 4 steps): 5.8 min on 16 vCPUs (Intel Xeon)"}]}, "without_a_value": [{"methods": ["AM05 in VASP"], "why": "It ran, and gave no value of this that we count. Its report says: Elemental O couldn't be calculated in AM05, so there is no formation energy."}, {"methods": ["optB86b-vdW in VASP"], "why": "It ran, and gave no value of this that we count. Its report says: Elemental Fe couldn't be calculated in optB86b-vdW, so there is no formation energy."}, {"methods": ["r²SCAN in ABINIT"], "why": "It gave no result. It was stopped before it finished."}, {"methods": ["SCAN in VASP"], "why": "Our set-up doesn't run it."}, {"methods": ["r²SCAN-L in VASP"], "why": "Our set-up doesn't run it."}, {"methods": ["OFR2 in VASP"], "why": "Our set-up doesn't run it."}, {"methods": ["AFQMC on cohesion"], "why": "Our set-up doesn't run it: As it's set up here, AFQMC walks closed shells at one k-point, so it takes only an insulator without moments, and this crystal isn't one."}, {"methods": ["diffusion Monte Carlo on cohesion"], "why": "Our set-up doesn't run it: As it's set up here, diffusion Monte Carlo takes only an insulator without moments, and this crystal isn't one."}, {"methods": ["the RPA on formation and cohesion"], "why": "It ran, and gave no value of this that we count. Its report says: This result is too unsure to count as a result, since FeAl₂O₄'s electrons didn't settle in the same state in all of its runs."}], "notes_on_the_results": {"notes_on_several_methods": [{"methods": ["PBE+D3", "revPBE+D3", "r²SCAN+D3", "HSE06+D3"], "note": "D3's coefficients change steeply with this crystal's size, which may have given it a false cell, energy, modulus or magnetic order."}]}}